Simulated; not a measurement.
{"formula": "BiI3", "space_group": "R-3", "property": "formation and cohesive energy", "units": {"formation energy": "eV per atom", "cohesive energy": "eV per atom"}, "notes": ["A measured enthalpy of formation is usually for about 298 K, and from the elements in their standard states. It includes zero-point motion and the heat that the compound and its elements take up from 0 K, which a calculated formation energy leaves out.", "The measured volume is a single paper's, mostly at room temperature, and other papers' can differ from it by 1 or 2%.", "The starting structure is a measured one from the Crystallography Open Database, with 8 atoms in the primitive cell.", "A method without structure_from relaxed the crystal itself. Its time sums all of its runs on this crystal, with any search of magnetic orders. A method with structure_from starts from that ground state, whose runs its time leaves out, and so does one with relaxed_again_from, which then relaxes the crystal by its own method. Runs on elements and free atoms, which many crystals share, are mostly left out too. Machines differ, so like runs' times can differ severalfold. K-points are counted before symmetry."], "caution": "Some of these results are doubtful; see the notes after them.", "measured": [{"quantity": "enthalpy of formation", "value": -0.39, "conditions": "at 298 K, taken here to be of the form with space group R-3", "source": "quoted by van Hattem et al., Journal of Physical Chemistry C, 2023"}, {"quantity": "cohesive energy", "value": 1.76, "conditions": "as an enthalpy, which we made from the first enthalpy of formation above and the elements' measured enthalpies of atomisation at 298 K", "source": "for the elements, Li, A Compendium of Geochemistry, 2000, Table I-2, mostly from the NBS tables of 1982; Cox et al., CODATA Key Values for Thermodynamics, 1989", "remark": "Vibrations, and the free atoms' spin–orbit coupling, usually put such a value below the cohesive energy that is calculated without them, most of all with light or with heavy elements."}], "calculated": {"the local density approximation": [{"method": "LDA", "program": "our DFT code", "notes": ["Its PAW files were made for PBE, and in tests two programs' LDA formation energies typically differed by 0.01 eV per atom, and by 0.02 in oxides."], "values": {"formation energy": -0.42}, "minus_measured": {"formation energy": -0.03}, "volume_above_measured_percent": -6.1, "vCPU_hours": 0.083, "longest_run": "Our DFT code, LDA single point with band energies (8 atoms, 3×3×3 k-mesh, bands at 47 k-points): 19 s on 4 vCPUs (AMD EPYC)"}], "GGAs": [{"method": "AM05", "program": "VASP 6.6.1", "caution": "Some of these results are doubtful; see the notes after them.", "values": {"formation energy": -0.467}, "minus_measured": {"formation energy": -0.077}, "volume_above_measured_percent": 86.8}, {"method": "BLYP", "program": "our DFT code", "caution": "Some of these results are doubtful; see the notes after them.", "values": {"formation energy": -0.492}, "minus_measured": {"formation energy": -0.102}, "volume_above_measured_percent": 111.2, "vCPU_hours": 0.22, "longest_run": "Our DFT code, BLYP relaxation (8 atoms, 3×3×3 k-mesh, 27 steps): 80 s on 4 vCPUs (AMD EPYC)"}, {"method": "PBE", "program": "VASP 6.6.1", "caution": "Some of these results are doubtful; see the notes after them.", "values": {"formation energy": -0.481}, "minus_measured": {"formation energy": -0.091}, "volume_above_measured_percent": 22.9}, {"method": "PBE", "program": "our DFT code", "caution": "Some of these results are doubtful; see the notes after them.", "values": {"formation energy": -0.487}, "minus_measured": {"formation energy": -0.097}, "volume_above_measured_percent": 22.7, "vCPU_hours": 0.091, "longest_run": "Our DFT code, PBE relaxation (8 atoms, 3×3×3 k-mesh, 9 steps): 21 s on 4 vCPUs (AMD EPYC)"}, {"method": "PBEsol", "program": "our DFT code", "values": {"formation energy": -0.448}, "minus_measured": {"formation energy": -0.058}, "volume_above_measured_percent": 2.3, "vCPU_hours": 0.092, "longest_run": "Our DFT code, PBEsol relaxation (8 atoms, 3×3×3 k-mesh, 6 steps): 14 s on 4 vCPUs (AMD EPYC)"}, {"method": "PBEsol", "program": "VASP 6.6.1", "values": {"formation energy": -0.441}, "minus_measured": {"formation energy": -0.051}, "volume_above_measured_percent": 2.4}, {"method": "revPBE", "program": "our DFT code", "caution": "Some of these results are doubtful; see the notes after them.", "values": {"formation energy": -0.504}, "minus_measured": {"formation energy": -0.114}, "volume_above_measured_percent": 58.4, "vCPU_hours": 0.14, "longest_run": "Our DFT code, revPBE relaxation (8 atoms, 3×3×3 k-mesh, 17 steps): 33 s on 4 vCPUs (AMD EPYC)"}, {"method": "RPBE", "program": "our DFT code", "caution": "Some of these results are doubtful; see the notes after them.", "values": {"formation energy": -0.508}, "minus_measured": {"formation energy": -0.118}, "volume_above_measured_percent": 45.6, "vCPU_hours": 0.092, "longest_run": "Our DFT code, RPBE relaxation (8 atoms, 3×3×3 k-mesh, 11 steps): 21 s on 4 vCPUs (AMD EPYC)"}], "GGAs with dispersion forces": [{"method": "BEEF-vdW", "program": "VASP 6.6.1", "values": {"formation energy": -0.493}, "minus_measured": {"formation energy": -0.103}, "volume_above_measured_percent": 17.7}, {"method": "optB86b-vdW", "program": "VASP 6.6.1", "values": {"formation energy": -0.446}, "minus_measured": {"formation energy": -0.056}, "volume_above_measured_percent": 1.0}, {"method": "optB88-vdW", "program": "VASP 6.6.1", "values": {"formation energy": -0.455}, "minus_measured": {"formation energy": -0.065}, "volume_above_measured_percent": 2.8}, {"method": "PBE+D3", "program": "our DFT code", "values": {"formation energy": -0.449}, "minus_measured": {"formation energy": -0.059}, "volume_above_measured_percent": -0.2, "vCPU_hours": 0.079, "longest_run": "Our DFT code, PBE+D3 single point with band energies (8 atoms, 3×3×3 k-mesh, bands at 52 k-points): 11 s on 4 vCPUs (AMD EPYC)"}, {"method": "rev-vdW-DF2", "program": "VASP 6.6.1", "values": {"formation energy": -0.445}, "minus_measured": {"formation energy": -0.055}, "volume_above_measured_percent": 1.6}, {"method": "revPBE+D3", "program": "our DFT code", "values": {"formation energy": -0.445}, "minus_measured": {"formation energy": -0.055}, "volume_above_measured_percent": -3.0, "vCPU_hours": 0.079, "longest_run": "Our DFT code, revPBE+D3 single point with band energies (8 atoms, 3×3×3 k-mesh, bands at 48 k-points): 20 s on 4 vCPUs (AMD EPYC)"}, {"method": "rVV10", "program": "VASP 6.6.1", "values": {"formation energy": -0.437}, "minus_measured": {"formation energy": -0.047}, "volume_above_measured_percent": 2.6}, {"method": "vdW-DF-cx", "program": "VASP 6.6.1", "values": {"formation energy": -0.438}, "minus_measured": {"formation energy": -0.048}, "volume_above_measured_percent": -0.2}, {"method": "vdW-DF2", "program": "VASP 6.6.1", "values": {"formation energy": -0.462}, "minus_measured": {"formation energy": -0.072}, "volume_above_measured_percent": 14.4}, {"method": "vdW-DF3-opt2", "program": "VASP 6.6.1", "values": {"formation energy": -0.439}, "minus_measured": {"formation energy": -0.049}, "volume_above_measured_percent": -0.1}], "meta-GGAs": [{"method": "LAK", "program": "VASP 6.6.1", "values": {"formation energy": -0.458}, "minus_measured": {"formation energy": -0.068}, "volume_above_measured_percent": 10.5}, {"method": "MS2", "program": "VASP 6.6.1", "values": {"formation energy": -0.442}, "minus_measured": {"formation energy": -0.052}, "volume_above_measured_percent": 10.4}, {"method": "OFR2", "program": "VASP 6.6.1", "notes": ["In our tests this functional took one or more elements, which it isn't run on, to energies that seem too low by over 0.1 eV per atom. A compound could do the same."], "values": {"formation energy": -0.483}, "minus_measured": {"formation energy": -0.093}, "volume_above_measured_percent": 1.8}, {"method": "revTPSS", "program": "VASP 6.6.1", "notes": ["In our tests this functional took one or more elements, which it isn't run on, to energies that seem too low by over 0.1 eV per atom. A compound could do the same."], "caution": "Some of these results are doubtful; see the notes after them.", "values": {"formation energy": -0.494}, "minus_measured": {"formation energy": -0.104}, "volume_above_measured_percent": 34.4}, {"method": "r²SCAN", "program": "our DFT code", "values": {"formation energy": -0.535, "cohesive energy": 2.05}, "minus_measured": {"formation energy": -0.145, "cohesive energy": 0.29}, "volume_above_measured_percent": 10.0, "vCPU_hours": 0.11, "longest_run": "Our DFT code, r²SCAN single point (8 atoms, 3×3×3 k-mesh, spin-polarised): 21 s on 4 vCPUs (Intel Xeon)"}, {"method": "r²SCAN", "program": "VASP 6.6.1", "values": {"formation energy": -0.534, "cohesive energy": 2.04}, "minus_measured": {"formation energy": -0.144, "cohesive energy": 0.28}, "volume_above_measured_percent": 10.0}, {"method": "r²SCAN", "program": "ABINIT 10.8.3", "values": {"formation energy": -0.542}, "minus_measured": {"formation energy": -0.152}, "volume_above_measured_percent": 9.9}, {"method": "r²SCAN+D3", "program": "our DFT code", "values": {"formation energy": -0.519}, "minus_measured": {"formation energy": -0.129}, "volume_above_measured_percent": 3.2, "vCPU_hours": 0.1, "longest_run": "Our DFT code, r²SCAN+D3 relaxation (8 atoms, 3×3×3 k-mesh, 6 steps): 17 s on 4 vCPUs (AMD EPYC)"}, {"method": "r²SCAN+D4", "program": "our DFT code", "values": {"formation energy": -0.525}, "minus_measured": {"formation energy": -0.135}, "volume_above_measured_percent": 4.5, "vCPU_hours": 0.091, "longest_run": "Our DFT code, r²SCAN+D4 single point with band energies (8 atoms, 3×3×3 k-mesh, bands at 52 k-points): 15 s on 4 vCPUs (AMD EPYC)"}, {"method": "r²SCAN+rVV10", "program": "our DFT code", "values": {"formation energy": -0.513, "cohesive energy": 2.24}, "minus_measured": {"formation energy": -0.123, "cohesive energy": 0.48}, "volume_above_measured_percent": 1.6, "vCPU_hours": 0.14, "longest_run": "Our DFT code, r²SCAN+rVV10 single point (8 atoms, 3×3×3 k-mesh, spin-polarised): 22 s on 4 vCPUs (Intel Xeon)"}, {"method": "r²SCAN-L", "program": "VASP 6.6.1", "notes": ["In our tests this functional took one or more elements, which it isn't run on, to energies that seem too low by over 0.1 eV per atom. A compound could do the same."], "values": {"formation energy": -0.522}, "minus_measured": {"formation energy": -0.132}, "volume_above_measured_percent": 9.2}, {"method": "SCAN", "program": "VASP 6.6.1", "values": {"formation energy": -0.421}, "minus_measured": {"formation energy": -0.031}, "volume_above_measured_percent": 7.3}, {"method": "r²SCAN+rVV10, corrected for spin–orbit coupling", "program": "our DFT code", "structure_from": "r²SCAN+rVV10", "spin_orbit_shift_from": {"formation energy": "r²SCAN+rVV10+SOC in our DFT code"}, "values": {"formation energy": -0.433}, "minus_measured": {"formation energy": -0.043}, "vCPU_hours": 0.17, "longest_run": "Our DFT code, r²SCAN+rVV10+SOC single point with band energies (8 atoms, 25 k-points, with a search for the band edges over many further k-points): 28 s on 16 vCPUs (Intel Xeon)"}, {"method": "r²SCAN, corrected for spin–orbit coupling", "program": "our DFT code", "structure_from": "r²SCAN", "spin_orbit_shift_from": {"formation energy": "r²SCAN+SOC in our DFT code"}, "values": {"formation energy": -0.453}, "minus_measured": {"formation energy": -0.063}, "vCPU_hours": 0.15, "longest_run": "Our DFT code, r²SCAN+SOC single point with band energies (8 atoms, 16 k-points, bands at 11 k-points): 22 s on 16 vCPUs (Intel Xeon)"}], "hybrid functionals": [{"method": "B3LYP", "program": "our DFT code", "caution": "Some of these results are doubtful; see the notes after them.", "values": {"formation energy": -0.517}, "minus_measured": {"formation energy": -0.127}, "volume_above_measured_percent": 89.5, "vCPU_hours": 1.2, "longest_run": "Our DFT code, B3LYP relaxation (8 atoms, 16 k-points, 20 steps): 2.4 min on 16 vCPUs (AMD EPYC)"}, {"method": "HSE06", "program": "our DFT code", "values": {"formation energy": -0.521}, "minus_measured": {"formation energy": -0.131}, "volume_above_measured_percent": 17.6, "vCPU_hours": 0.51, "longest_run": "Our DFT code, HSE06 relaxation (8 atoms, 16 k-points, 6 steps): 38 s on 16 vCPUs (AMD EPYC)"}, {"method": "HSE06+D3", "program": "our DFT code", "values": {"formation energy": -0.473}, "minus_measured": {"formation energy": -0.083}, "volume_above_measured_percent": -4.7, "vCPU_hours": 0.35, "longest_run": "Our DFT code, HSE06+D3 relaxation (8 atoms, 16 k-points, 6 steps): 28 s on 16 vCPUs (AMD EPYC)"}, {"method": "HSEsol", "program": "our DFT code", "values": {"formation energy": -0.497}, "minus_measured": {"formation energy": -0.107}, "volume_above_measured_percent": 3.8, "vCPU_hours": 1.0, "longest_run": "Our DFT code, HSEsol relaxation (8 atoms, 16 k-points, 7 steps): 2.3 min on 16 vCPUs (AMD EPYC)"}, {"method": "PBE0", "program": "our DFT code", "values": {"formation energy": -0.526}, "minus_measured": {"formation energy": -0.136}, "volume_above_measured_percent": 17.9, "vCPU_hours": 0.5, "longest_run": "Our DFT code, PBE0 relaxation (8 atoms, 16 k-points, 10 steps): 56 s on 16 vCPUs (AMD EPYC)"}, {"method": "r²SCAN0", "program": "our DFT code", "values": {"formation energy": -0.541}, "minus_measured": {"formation energy": -0.151}, "volume_above_measured_percent": 9.0, "vCPU_hours": 0.5, "longest_run": "Our DFT code, r²SCAN0 relaxation (8 atoms, 16 k-points, 4 steps): 53 s on 16 vCPUs (Intel Xeon)"}, {"method": "r²SCANh", "program": "our DFT code", "values": {"formation energy": -0.541}, "minus_measured": {"formation energy": -0.151}, "volume_above_measured_percent": 9.6, "vCPU_hours": 0.32, "longest_run": "Our DFT code, r²SCANh relaxation (8 atoms, 16 k-points, 4 steps): 24 s on 16 vCPUs (AMD EPYC)"}, {"method": "HSE06, corrected for spin–orbit coupling", "program": "our DFT code", "structure_from": "HSE06", "spin_orbit_shift_from": {"formation energy": "r²SCAN+SOC in our DFT code"}, "values": {"formation energy": -0.437}, "minus_measured": {"formation energy": -0.047}, "vCPU_hours": 0.8, "longest_run": "Our DFT code, HSE06+SOC single point with band energies (8 atoms, 16 k-points, bands at 3 k-points): 78 s on 32 vCPUs (AMD EPYC)"}]}, "notes_on_the_results": {"notes_on_several_methods": [{"methods": ["AM05", "BLYP", "revPBE", "RPBE", "revTPSS", "B3LYP"], "note": "Its relaxation moved far from the starting structure, so its bonding may differ from the real crystal's."}, {"methods": ["AM05", "BLYP", "PBE", "revPBE", "RPBE", "revTPSS", "B3LYP"], "note": "Its layers, chains or molecules are all but unbound in this functional, so its volume probably depends on where the relaxation stopped."}]}}